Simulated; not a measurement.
{"formula": "AgGaSe2", "space_group": "I-42d", "property": "permittivity and refractive index", "units": {}, "notes": ["An index that is measured with visible or near-infrared light lies above its long-wavelength limit, and the more so the nearer the light is to the gap.", "The starting structure is a measured one from the Crystallography Open Database, with 8 atoms in the primitive cell.", "A method without structure_from relaxed the crystal itself. Its time sums all of its runs on this crystal, with any search of magnetic orders. A method with structure_from starts from that ground state, whose runs its time leaves out, and so does one with relaxed_again_from, which then relaxes the crystal by its own method. Runs on elements and free atoms, which many crystals share, are mostly left out too. Machines differ, so like runs' times can differ severalfold. K-points are counted before symmetry."], "measured": [{"quantity": "refractive index along c", "value": 2.684, "conditions": "for light of 1,045 nm polarised along c", "source": "quoted by Sun et al., Molecules, 2023"}, {"quantity": "refractive index in the basal plane", "value": 2.704, "conditions": "for light of 1,045 nm polarised in the basal plane", "source": "quoted by Sun et al., Molecules, 2023"}], "calculated": {"meta-GGAs": [{"method": "r²SCAN with independent particles and r²SCAN's gap, at long wavelengths", "program": "dft", "structure_from": "r²SCAN", "calculation": "an absorption spectrum", "qualified_as": {"refractive index": "a mean over directions; not at the measured wavelength"}, "values": {"refractive index": 2.83}, "vCPU_hours": 0.36, "longest_run": "r²SCAN single point with independent-particle optics (8 atoms, 200 k-points, 37 empty bands): 5.0 min on 4 vCPUs (Intel Xeon)"}, {"method": "r²SCAN, of the electrons alone, at long wavelengths", "program": "dft", "structure_from": "r²SCAN", "calculation": "the dielectric response", "qualified_as": {"refractive index along c": "not at the measured wavelength", "refractive index in the basal plane": "not at the measured wavelength"}, "caution": "Some of these results are doubtful; see the notes after them.", "values": {"refractive index along c": 2.77, "refractive index in the basal plane": 2.79}, "vCPU_hours": 1.6, "longest_run": "r²SCAN DFPT Γ-point phonons, permittivity and Born charges with their ground state (8 atoms, 5×5×5 k-mesh, 10×10×10 k-mesh for the field's response in a reduced basis): 6.1 min on 16 vCPUs (AMD EPYC)", "notes_on_the_results": {"notes": ["The k-mesh may be coarse for the vibrations. It wasn't refined further, since a small error in their forces would change the static permittivity by under 4%.", "In r²SCAN, whose gaps are usually too narrow, the least direct gap is only 0.84 eV, so the index and the figures that follow from it may be too large."]}}, {"method": "r²SCAN, on the structure from r²SCAN, of the electrons alone, at long wavelengths", "program": "dft", "structure_from": "r²SCAN", "calculation": "the electrons' response", "qualified_as": {"refractive index along c": "not at the measured wavelength", "refractive index in the basal plane": "not at the measured wavelength"}, "values": {"refractive index along c": 2.77, "refractive index in the basal plane": 2.79}, "vCPU_hours": 2.4, "longest_run": "r²SCAN DFPT permittivity and Born charges with their ground state (8 atoms, 5×5×5 k-mesh, 10×10×10 k-mesh for the field's response in a reduced basis): 9.0 min on 16 vCPUs (Intel Xeon)"}], "hybrid functionals": [{"method": "HSE06+D3, of the electrons alone, at long wavelengths", "program": "dft", "structure_from": "HSE06+D3", "calculation": "the dielectric response", "qualified_as": {"refractive index along c": "not at the measured wavelength", "refractive index in the basal plane": "not at the measured wavelength"}, "notes": ["The force constants come from a coarser k-mesh than usual, and are corrected by the change that r²SCAN shows between the two."], "values": {"refractive index along c": 2.6, "refractive index in the basal plane": 2.64}, "vCPU_hours": 23, "longest_run": "HSE06 DFPT permittivity and Born charges with their ground state (8 atoms, 6×6×6 k-mesh, 12×12×12 k-mesh for the field's response in a reduced basis, 2×2×2 k-mesh for the exact exchange in that response): 23 min on 32 vCPUs (AMD EPYC)"}, {"method": "HSE06, of the electrons alone, at long wavelengths", "program": "dft", "structure_from": "HSE06", "calculation": "the dielectric response", "qualified_as": {"refractive index along c": "not at the measured wavelength", "refractive index in the basal plane": "not at the measured wavelength"}, "notes": ["The force constants come from a coarser k-mesh than usual, and are corrected by the change that r²SCAN shows between the two."], "values": {"refractive index along c": 2.61, "refractive index in the basal plane": 2.64}, "vCPU_hours": 154, "longest_run": "HSE06 DFPT permittivity and Born charges with their ground state (8 atoms, 6×6×6 k-mesh, 10×10×10 k-mesh for the field's response in a reduced basis, 2×2×2 k-mesh for the exact exchange in that response): 4.6 h on 32 vCPUs (AMD EPYC)"}, {"method": "HSE06, on the structure from r²SCAN, of the electrons alone, at long wavelengths", "program": "dft", "structure_from": "r²SCAN", "calculation": "the electrons' response", "qualified_as": {"refractive index along c": "not at the measured wavelength", "refractive index in the basal plane": "not at the measured wavelength"}, "values": {"refractive index along c": 2.61, "refractive index in the basal plane": 2.64}, "vCPU_hours": 231, "longest_run": "HSE06 DFPT permittivity and Born charges with their ground state (8 atoms, 6×6×6 k-mesh, 12×12×12 k-mesh for the field's response in a reduced basis, 2×2×2 k-mesh for the exact exchange in that response): 7.1 h on 32 vCPUs (Intel Xeon)"}, {"method": "HSEsol, of the electrons alone, at long wavelengths", "program": "dft", "structure_from": "HSEsol", "calculation": "the dielectric response", "qualified_as": {"refractive index along c": "not at the measured wavelength", "refractive index in the basal plane": "not at the measured wavelength"}, "notes": ["The force constants come from a coarser k-mesh than usual, and are corrected by the change that r²SCAN shows between the two."], "values": {"refractive index along c": 2.66, "refractive index in the basal plane": 2.68}, "vCPU_hours": 28, "longest_run": "r²SCAN DFPT permittivity and Born charges with their ground state (8 atoms, 432 k-points, 1,008-point k-mesh for the field's response in a reduced basis): 25 min on 16 vCPUs (Intel Xeon)"}, {"method": "r²SCAN with independent particles and HSE06's gap, at long wavelengths", "program": "dft", "structure_from": "r²SCAN", "calculation": "an absorption spectrum", "qualified_as": {"refractive index": "a mean over directions; not at the measured wavelength"}, "values": {"refractive index": 2.68}, "vCPU_hours": 1.0, "longest_run": "r²SCAN single point with independent-particle optics (8 atoms, 200 k-points, 37 empty bands): 7.9 min on 4 vCPUs (Intel Xeon)"}], "GW and the Bethe–Salpeter equation": [{"method": "r²SCAN with independent particles and G₀W₀'s gap, at long wavelengths", "program": "dft", "structure_from": "r²SCAN", "calculation": "an absorption spectrum", "qualified_as": {"refractive index": "a mean over directions; not at the measured wavelength"}, "notes": ["A shift to G₀W₀'s gap, with no excitons to draw the absorption back down, tends to make the index and its dispersion too low, most where the gap is wide."], "values": {"refractive index": 2.66}, "vCPU_hours": 7.1, "longest_run": "G₀W₀@r²SCAN quasiparticle energies with their ground state (8 atoms, 4×4×4 k-mesh, 516 bands, 100 eV screening cutoff): 12 min on 16 vCPUs (Intel Xeon)"}]}, "without_a_value": [{"methods": ["the dielectric response, on PBE"], "why": "It ran, and gave no value of this that we count. Its report says: This tool's values are printed only as calculated, and are too unsure to count as results. In PBE the least direct gap is only 0.22 eV, which is under the limit that we set for relying on the response to a field."}, {"methods": ["the dielectric response, on PBE+D3", "the dielectric response, on revPBE+D3", "the dielectric response, on r²SCAN+rVV10", "the dielectric response, on r²SCAN+D3", "the dielectric response, on r²SCAN+D4", "the electrons' response (functional: pbesol), on r²SCAN"], "why": "It ran, and gave no value of this that we count. Its report says: This tool's values are printed only as calculated, and are too unsure to count as results. The response to a field didn't converge with the k-points."}, {"methods": ["a repeat of the dielectric response, on r²SCAN"], "why": "It ran, and gave no value of this that we count."}, {"methods": ["the dielectric response, on PBE0", "the dielectric response, on B3LYP", "the dielectric response, on r²SCANh", "the dielectric response, on r²SCAN0"], "why": "It ran, and gave no value of this that we count. Its report says: This tool's values are printed only as calculated, and are too unsure to count as results. The response to a field didn't converge with the k-points of our usual mesh, nor with those of a finer one."}, {"methods": ["the dielectric response, on LDA"], "why": "It ran, and gave no value of this that we count. Its report says: This tool's values are printed only as calculated, and are too unsure to count as results. In LDA the least direct gap is only 0.19 eV, which is under the limit that we set for relying on the response to a field."}, {"methods": ["the dielectric response, on PBEsol"], "why": "It ran, and gave no value of this that we count. Its report says: This tool's values are printed only as calculated, and are too unsure to count as results. In PBEsol the least direct gap is only 0.23 eV, which is under the limit that we set for relying on the response to a field."}, {"methods": ["the dielectric response, on RPBE"], "why": "It ran, and gave no value of this that we count. Its report says: This tool's values are printed only as calculated, and are too unsure to count as results. In RPBE the least direct gap is only 0.28 eV, which is under the limit that we set for relying on the response to a field."}, {"methods": ["the dielectric response, on revPBE"], "why": "It ran, and gave no value of this that we count. Its report says: This tool's values are printed only as calculated, and are too unsure to count as results. In revPBE the least direct gap is only 0.26 eV, which is under the limit that we set for relying on the response to a field."}, {"methods": ["the dielectric response, on BLYP"], "why": "Our set-up doesn't run it: A permittivity needs an insulator, and this crystal has no gap, or almost none. That goes by its ground state in BLYP, and not by the real crystal."}]}